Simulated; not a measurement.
{"formula": "Pb", "space_group": "Fm-3m", "property": "heat capacity and entropy", "units": {"heat capacity": "J/(K·mol of atoms)", "standard entropy": "J/(K·mol of atoms)"}, "notes": ["A measured heat capacity is at constant pressure, and so tends to lie above one at constant volume. It also includes any share of the spins and of the conduction electrons.", "A measured entropy includes any share of the spins and of the conduction electrons, and what expansion adds, which a value at a fixed volume leaves out.", "The starting structure is a measured one from the Crystallography Open Database, with 1 atom in the primitive cell.", "A method without structure_from relaxed the crystal itself. Its time sums all of its runs on this crystal, with any search of magnetic orders. A method with structure_from starts from that ground state, whose runs its time leaves out, and so does one with relaxed_again_from, which then relaxes the crystal by its own method. Runs on elements and free atoms, which many crystals share, are mostly left out too. Machines differ, so like runs' times can differ severalfold. K-points are counted before symmetry."], "measured": [{"quantity": "heat capacity", "value": 26.4, "conditions": "at 298 K", "source": "quoted by the CRC Handbook of Chemistry and Physics, 2000"}, {"quantity": "standard entropy", "value": 64.8, "conditions": "at 298 K", "source": "quoted by the CRC Handbook of Chemistry and Physics, 2000"}], "calculated": {"learned potentials": [{"method": "PET-MAD, quasi-harmonic to first order, at constant pressure, on a structure that the potential relaxed and DFT didn't, at 300 K", "program": "the learned potential PET-MAD", "relaxed_again_from": "r²SCAN", "calculation": "quasi-harmonic phonons in a learned potential", "values": {"heat capacity": 26.4}, "minus_measured": {"heat capacity": 0.0}, "vCPU_hours": 0.041, "longest_run": "The learned potential PET-MAD, relaxation, and quasi-harmonic phonons in supercells (1-atom unit cell): 24 s on 4 vCPUs (AMD EPYC)"}, {"method": "PET-OMAD, quasi-harmonic to first order, at constant pressure, on a structure that the potential relaxed and DFT didn't, at 300 K", "program": "the learned potential PET-OMAD", "relaxed_again_from": "r²SCAN", "calculation": "quasi-harmonic phonons in a learned potential", "values": {"heat capacity": 26.7}, "minus_measured": {"heat capacity": 0.3}, "vCPU_hours": 0.033, "longest_run": "The learned potential PET-OMAD, relaxation, and quasi-harmonic phonons in supercells (1-atom unit cell): 20 s on 4 vCPUs (AMD EPYC)"}, {"method": "PET-OMat, quasi-harmonic to first order, at constant pressure, on a structure that the potential relaxed and DFT didn't, at 300 K", "program": "the learned potential PET-OMat", "relaxed_again_from": "r²SCAN", "calculation": "quasi-harmonic phonons in a learned potential", "values": {"heat capacity": 25.7}, "minus_measured": {"heat capacity": -0.7}, "vCPU_hours": 0.033, "longest_run": "The learned potential PET-OMat, relaxation, and quasi-harmonic phonons in supercells (1-atom unit cell): 20 s on 4 vCPUs (AMD EPYC)"}], "GGAs": [{"method": "PBEsol, quasi-harmonic to first order, at constant pressure, with the electrons' part, if any, at 300 K, on the crystal relaxed again in that", "program": "The DFT code; the learned potential PET-OMAD; the learned potential PET-MAD; the learned potential PET-OMat", "relaxed_again_from": "r²SCAN", "calculation": "quasi-harmonic phonons", "notes": ["Learned potentials only chose its wavevectors and screened its stability."], "values": {"heat capacity": 26.4}, "minus_measured": {"heat capacity": 0.0}, "vCPU_hours": 0.25, "longest_run": "PBEsol single point (6 atoms, 180 k-points): 19 s on 4 vCPUs (Intel Xeon)"}], "meta-GGAs": [{"method": "r²SCAN, quasi-harmonic to first order, at constant pressure, with the electrons' part, if any, at 300 K", "program": "The DFT code; the learned potential PET-OMAD; the learned potential PET-MAD; the learned potential PET-OMat", "structure_from": "r²SCAN", "calculation": "quasi-harmonic phonons", "notes": ["Learned potentials only chose its wavevectors and screened its stability."], "values": {"heat capacity": 27.3}, "minus_measured": {"heat capacity": 0.9}, "vCPU_hours": 0.44, "longest_run": "r²SCAN single point (6 atoms, 160 k-points): 38 s on 4 vCPUs (Intel Xeon)"}]}}